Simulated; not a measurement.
{"formula": "V4O7", "space_group": "P-1", "property": "magnetic order and moments", "units": {}, "notes": ["A real order can be non-collinear, or repeat over a longer distance than any of the few arrangements that are calculated.", "A calculated order is given here only by its sort, so an antiferromagnetic one may have another pattern than the measured one.", "The measured volume is a single paper's, mostly at room temperature, and other papers' can differ from it by 1 or 2%.", "The starting structure is a measured one from the Crystallography Open Database, with 22 atoms in the primitive cell.", "The ground states with a U are in r²SCAN+U (U = 1 eV on V) and PBE+U (U = 2.4 eV on V).", "Each ground state has the lowest of a few collinear magnetic orders, which needn't be the real crystal's.", "A method without structure_from relaxed the crystal itself. Its time sums all of its runs on this crystal, with any search of magnetic orders. A method with structure_from starts from that ground state, whose runs its time leaves out, and so does one with relaxed_again_from, which then relaxes the crystal by its own method. Runs on elements and free atoms, which many crystals share, are mostly left out too. Machines differ, so like runs' times can differ severalfold. K-points are counted before symmetry."], "notes_on_several_methods": [{"methods": ["LDA, among collinear orders", "AM05, among collinear orders", "BLYP, among collinear orders", "PBE, among collinear orders", "PBEsol, among collinear orders", "revPBE, among collinear orders", "RPBE, among collinear orders", "BEEF-vdW, among collinear orders", "optB86b-vdW, among collinear orders", "optB88-vdW, among collinear orders", "PBE+D3, among collinear orders", "rev-vdW-DF2, among collinear orders", "revPBE+D3, among collinear orders", "rVV10, among collinear orders", "vdW-DF-cx, among collinear orders", "vdW-DF2, among collinear orders", "vdW-DF3-opt2, among collinear orders", "LAK, among collinear orders", "revTPSS, among collinear orders", "r²SCAN+D3, among collinear orders", "r²SCAN+D4, among collinear orders", "r²SCAN+rVV10, among collinear orders", "r²SCAN, among collinear orders", "SCAN, among collinear orders"], "note": "The ground state's runs didn't search the filling of the open d or f shell, so a state of lower energy, perhaps with a gap, may have been missed."}], "measured": [{"quantity": "magnetic order", "value": "antiferromagnetic", "source": "quoted by Hu et al., Chemical Reviews, 2023"}], "calculated": {"the local density approximation": [{"method": "LDA, among collinear orders", "program": "our DFT code", "qualified_as": {"magnetic order": "undecided"}, "values": {"magnetic order": "ferromagnetic"}, "volume_above_measured_percent": -8.4, "vCPU_hours": 22, "longest_run": "Our DFT code, LDA relaxation (22 atoms, 175 k-points, spin-polarised, 24 steps): 18 min on 16 vCPUs (Intel Xeon)"}], "GGAs": [{"method": "AM05, among collinear orders", "program": "VASP 6.6.1", "qualified_as": {"magnetic order": "undecided"}, "values": {"magnetic order": "ferromagnetic"}, "volume_above_measured_percent": -5.4}, {"method": "BLYP, among collinear orders", "program": "our DFT code", "values": {"magnetic order": "ferromagnetic"}, "volume_above_measured_percent": 4.6, "vCPU_hours": 41, "longest_run": "Our DFT code, BLYP relaxation (44 atoms, 96 k-points, spin-polarised, 16 steps): 19 min on 16 vCPUs (AMD EPYC)"}, {"method": "PBE, among collinear orders", "program": "VASP 6.6.1", "values": {"magnetic order": "ferromagnetic"}, "volume_above_measured_percent": 1.6}, {"method": "PBE, among collinear orders", "program": "our DFT code", "values": {"magnetic order": "ferromagnetic"}, "volume_above_measured_percent": 1.5, "vCPU_hours": 37, "longest_run": "Our DFT code, PBE relaxation (44 atoms, 100 k-points, spin-polarised, 15 steps): 34 min on 16 vCPUs (Intel Xeon)"}, {"method": "PBEsol, among collinear orders", "program": "our DFT code", "values": {"magnetic order": "ferromagnetic"}, "volume_above_measured_percent": -2.0, "vCPU_hours": 35, "longest_run": "Our DFT code, PBEsol relaxation (44 atoms, 105 k-points, spin-polarised, 15 steps): 37 min on 16 vCPUs (AMD EPYC)"}, {"method": "PBEsol, among collinear orders", "program": "VASP 6.6.1", "values": {"magnetic order": "ferromagnetic"}, "volume_above_measured_percent": -1.9}, {"method": "revPBE, among collinear orders", "program": "our DFT code", "values": {"magnetic order": "ferromagnetic"}, "volume_above_measured_percent": 3.5, "vCPU_hours": 40, "longest_run": "Our DFT code, revPBE single point (44 atoms, 48 k-points, spin-polarised, light settings): 23 min on 16 vCPUs (AMD EPYC)"}, {"method": "RPBE, among collinear orders", "program": "our DFT code", "values": {"magnetic order": "ferromagnetic"}, "volume_above_measured_percent": 4.2, "vCPU_hours": 38, "longest_run": "Our DFT code, RPBE relaxation (44 atoms, 100 k-points, spin-polarised, 12 steps): 29 min on 16 vCPUs (Intel Xeon)"}], "GGAs with dispersion forces": [{"method": "BEEF-vdW, among collinear orders", "program": "VASP 6.6.1", "values": {"magnetic order": "ferromagnetic"}, "volume_above_measured_percent": 2.9}, {"method": "optB86b-vdW, among collinear orders", "program": "VASP 6.6.1", "values": {"magnetic order": "ferromagnetic"}, "volume_above_measured_percent": -0.4}, {"method": "optB88-vdW, among collinear orders", "program": "VASP 6.6.1", "values": {"magnetic order": "ferromagnetic"}, "volume_above_measured_percent": 0.7}, {"method": "PBE+D3, among collinear orders", "program": "our DFT code", "values": {"magnetic order": "ferromagnetic"}, "volume_above_measured_percent": -0.5, "vCPU_hours": 30, "longest_run": "Our DFT code, PBE+D3 relaxation (44 atoms, 100 k-points, spin-polarised, 14 steps): 14 min on 16 vCPUs (AMD EPYC)"}, {"method": "rev-vdW-DF2, among collinear orders", "program": "VASP 6.6.1", "values": {"magnetic order": "ferromagnetic"}, "volume_above_measured_percent": -0.2}, {"method": "revPBE+D3, among collinear orders", "program": "our DFT code", "values": {"magnetic order": "ferromagnetic"}, "volume_above_measured_percent": -0.7, "vCPU_hours": 36, "longest_run": "Our DFT code, revPBE+D3 relaxation (44 atoms, 105 k-points, spin-polarised, 12 steps): 21 min on 16 vCPUs (AMD EPYC)"}, {"method": "rVV10, among collinear orders", "program": "VASP 6.6.1", "values": {"magnetic order": "ferromagnetic"}, "volume_above_measured_percent": 2.8}, {"method": "vdW-DF-cx, among collinear orders", "program": "VASP 6.6.1", "values": {"magnetic order": "ferromagnetic"}, "volume_above_measured_percent": -1.3}, {"method": "vdW-DF2, among collinear orders", "program": "VASP 6.6.1", "values": {"magnetic order": "ferromagnetic"}, "volume_above_measured_percent": 6.7}, {"method": "vdW-DF3-opt2, among collinear orders", "program": "VASP 6.6.1", "values": {"magnetic order": "ferromagnetic"}, "volume_above_measured_percent": -0.6}], "meta-GGAs": [{"method": "LAK, among collinear orders", "program": "VASP 6.6.1", "values": {"magnetic order": "ferromagnetic"}, "volume_above_measured_percent": 3.0}, {"method": "MS2, among collinear orders", "program": "VASP 6.6.1", "values": {"magnetic order": "ferromagnetic"}, "volume_above_measured_percent": 0.6}, {"method": "revTPSS, among collinear orders", "program": "VASP 6.6.1", "values": {"magnetic order": "ferromagnetic"}, "volume_above_measured_percent": 0.1}, {"method": "r²SCAN+D3, among collinear orders", "program": "our DFT code", "values": {"magnetic order": "ferromagnetic"}, "volume_above_measured_percent": -1.2, "vCPU_hours": 50, "longest_run": "Our DFT code, r²SCAN+D3 relaxation (44 atoms, 105 k-points, spin-polarised, 13 steps): 22 min on 16 vCPUs (AMD EPYC)"}, {"method": "r²SCAN+D4, among collinear orders", "program": "our DFT code", "values": {"magnetic order": "ferromagnetic"}, "volume_above_measured_percent": -1.0, "vCPU_hours": 48, "longest_run": "Our DFT code, r²SCAN+D4 relaxation (44 atoms, 105 k-points, spin-polarised, 17 steps): 20 min on 16 vCPUs (AMD EPYC)"}, {"method": "r²SCAN+rVV10, among collinear orders", "program": "our DFT code", "values": {"magnetic order": "ferromagnetic"}, "volume_above_measured_percent": -1.1, "vCPU_hours": 60, "longest_run": "Our DFT code, r²SCAN+rVV10 relaxation (44 atoms, 105 k-points, spin-polarised, 15 steps): 24 min on 16 vCPUs (Intel Xeon)"}, {"method": "r²SCAN, among collinear orders", "program": "our DFT code", "values": {"magnetic order": "ferromagnetic"}, "volume_above_measured_percent": -0.3, "vCPU_hours": 42, "longest_run": "Our DFT code, r²SCAN relaxation (44 atoms, 105 k-points, spin-polarised, 13 steps): 29 min on 16 vCPUs (Intel Xeon)"}, {"method": "r²SCAN, among collinear orders", "program": "VASP 6.6.1", "values": {"magnetic order": "ferromagnetic"}, "volume_above_measured_percent": -0.3}, {"method": "SCAN, among collinear orders", "program": "VASP 6.6.1", "qualified_as": {"magnetic order": "undecided"}, "values": {"magnetic order": "ferromagnetic"}, "volume_above_measured_percent": -0.4}], "functionals with a Hubbard U": [{"method": "PBE+U, among collinear orders", "program": "our DFT code", "values": {"magnetic order": "ferromagnetic"}, "volume_above_measured_percent": 4.3, "vCPU_hours": 28, "longest_run": "Our DFT code, PBE+U relaxation (44 atoms, 48 k-points, spin-polarised, 9 steps): 13 min on 16 vCPUs (Intel Xeon)"}, {"method": "r²SCAN+U, among collinear orders", "program": "our DFT code", "values": {"magnetic order": "ferromagnetic"}, "volume_above_measured_percent": 1.1, "vCPU_hours": 42, "longest_run": "Our DFT code, r²SCAN+U relaxation (44 atoms, 60 k-points, spin-polarised, 10 steps): 17 min on 16 vCPUs (Intel Xeon)"}], "hybrid functionals": [{"method": "B3LYP, among a few collinear orders from r²SCAN's search", "program": "our DFT code", "values": {"magnetic order": "antiferromagnetic"}, "volume_above_measured_percent": 2.8, "vCPU_hours": 298, "longest_run": "Our DFT code, B3LYP relaxation (44 atoms, 16 k-points, spin-polarised, 9 steps): 80 min on 32 vCPUs (Intel Xeon)"}, {"method": "HSE06+D3, among a few collinear orders from r²SCAN's search", "program": "our DFT code", "values": {"magnetic order": "antiferromagnetic"}, "volume_above_measured_percent": -2.0, "vCPU_hours": 308, "longest_run": "Our DFT code, HSE06+D3 relaxation (44 atoms, 16 k-points, spin-polarised, 7 steps): 67 min on 32 vCPUs (AMD EPYC)"}, {"method": "HSE06, among a few collinear orders from r²SCAN's search", "program": "our DFT code", "values": {"magnetic order": "antiferromagnetic"}, "volume_above_measured_percent": 0.2, "vCPU_hours": 291, "longest_run": "Our DFT code, HSE06 relaxation (44 atoms, 16 k-points, spin-polarised, 9 steps): 1.9 h on 32 vCPUs (Intel Xeon)"}, {"method": "HSEsol, among a few collinear orders from r²SCAN's search", "program": "our DFT code", "values": {"magnetic order": "antiferromagnetic"}, "volume_above_measured_percent": -2.2, "vCPU_hours": 259, "longest_run": "Our DFT code, HSEsol relaxation (44 atoms, 16 k-points, spin-polarised, 8 steps): 68 min on 32 vCPUs (Intel Xeon)"}, {"method": "PBE0, among a few collinear orders from r²SCAN's search", "program": "our DFT code", "values": {"magnetic order": "antiferromagnetic"}, "volume_above_measured_percent": 0.2, "vCPU_hours": 305, "longest_run": "Our DFT code, PBE0 relaxation (44 atoms, 16 k-points, spin-polarised, 9 steps): 90 min on 32 vCPUs (Intel Xeon)"}, {"method": "r²SCAN0, among a few collinear orders from r²SCAN's search", "program": "our DFT code", "values": {"magnetic order": "antiferromagnetic"}, "volume_above_measured_percent": -0.6, "vCPU_hours": 301, "longest_run": "Our DFT code, r²SCAN0 relaxation (44 atoms, 16 k-points, spin-polarised, 7 steps): 77 min on 32 vCPUs (Intel Xeon)"}, {"method": "r²SCANh, among a few collinear orders from r²SCAN's search", "program": "our DFT code", "values": {"magnetic order": "ferromagnetic"}, "volume_above_measured_percent": 0.0, "vCPU_hours": 254, "longest_run": "Our DFT code, r²SCANh relaxation (44 atoms, 16 k-points, spin-polarised, 11 steps): 74 min on 32 vCPUs (AMD EPYC)"}]}, "without_a_value": [{"methods": ["r²SCAN in ABINIT"], "why": "It gave no result. It was stopped before it finished."}, {"methods": ["r²SCAN-L in VASP"], "why": "Our set-up doesn't run it."}, {"methods": ["OFR2 in VASP"], "why": "Our set-up doesn't run it."}]}